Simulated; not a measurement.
{"formula": "ThRh3", "space_group": "Pm-3m", "property": "formation and cohesive energy", "units": {"formation energy": "eV per atom", "cohesive energy": "eV per atom"}, "notes": ["A measured enthalpy of formation is usually for about 298 K, and from the elements in their standard states. It includes zero-point motion and the heat that the compound and its elements take up from 0 K, which a calculated formation energy leaves out.", "The measured volume is a single paper's, mostly at room temperature, and other papers' can differ from it by 1 or 2%.", "The starting structure is a measured one from the Crystallography Open Database, with 4 atoms in the primitive cell.", "Each ground state has the lowest of a few collinear magnetic orders, which needn't be the real crystal's.", "A method without structure_from relaxed the crystal itself. Its time sums all of its runs on this crystal, with any search of magnetic orders. A method with structure_from starts from that ground state, whose runs its time leaves out, and so does one with relaxed_again_from, which then relaxes the crystal by its own method. Runs on elements and free atoms, which many crystals share, are mostly left out too. Machines differ, so like runs' times can differ severalfold. K-points are counted before symmetry."], "measured": [{"quantity": "enthalpy of formation", "value": -0.625, "conditions": "give or take 0.029, by direct synthesis calorimetry, taken here to be of the form with space group Pm-3m", "source": "Wang et al., Journal of Alloys and Compounds, 2000"}, {"quantity": "cohesive energy", "value": 6.51, "conditions": "as an enthalpy, which we made from the first enthalpy of formation above and the elements' measured enthalpies of atomisation at 298 K", "source": "for the elements, Cox et al., CODATA Key Values for Thermodynamics, 1989; Li, A Compendium of Geochemistry, 2000, Table I-2, mostly from the NBS tables of 1982", "remark": "Vibrations, and the free atoms' spin–orbit coupling, usually put such a value below the cohesive energy that is calculated without them, most of all with light or with heavy elements."}], "calculated": {"learned potentials": [{"method": "MACE-MPA-0 (a learned potential that was trained on PBE), at its own relaxed structure and not DFT's", "program": "UPET 0.3.1; MACE 0.3.16; ASE 3.30", "values": {"formation energy": -0.725}, "minus_measured": {"formation energy": -0.1}, "vCPU_hours": 0.32, "longest_run": "The learned potentials MACE-MPA-0, PET-MAD, PET-OMat and PET-OMATPES, relaxation in each (36 atoms): 36 s on 4 vCPUs (AMD EPYC)", "time_is_shared_with": ["PET-MAD", "PET-OMATPES", "PET-OMat"]}, {"method": "PET-MAD (a learned potential that was trained on r²SCAN), at its own relaxed structure and not DFT's", "program": "UPET 0.3.1; MACE 0.3.16; ASE 3.30", "values": {"formation energy": -0.775}, "minus_measured": {"formation energy": -0.15}, "vCPU_hours": 0.32, "longest_run": "The learned potentials MACE-MPA-0, PET-MAD, PET-OMat and PET-OMATPES, relaxation in each (36 atoms): 36 s on 4 vCPUs (AMD EPYC)", "time_is_shared_with": ["PET-OMATPES", "PET-OMat", "MACE-MPA-0"]}, {"method": "PET-OMat (a learned potential that was trained on PBE), at its own relaxed structure and not DFT's", "program": "UPET 0.3.1; MACE 0.3.16; ASE 3.30", "values": {"formation energy": -0.692}, "minus_measured": {"formation energy": -0.067}, "vCPU_hours": 0.32, "longest_run": "The learned potentials MACE-MPA-0, PET-MAD, PET-OMat and PET-OMATPES, relaxation in each (36 atoms): 36 s on 4 vCPUs (AMD EPYC)", "time_is_shared_with": ["PET-MAD", "PET-OMATPES", "MACE-MPA-0"]}, {"method": "PET-OMATPES (a learned potential that was trained on r²SCAN), at its own relaxed structure and not DFT's", "program": "UPET 0.3.1; MACE 0.3.16; ASE 3.30", "values": {"formation energy": -0.732}, "minus_measured": {"formation energy": -0.107}, "vCPU_hours": 0.32, "longest_run": "The learned potentials MACE-MPA-0, PET-MAD, PET-OMat and PET-OMATPES, relaxation in each (36 atoms): 36 s on 4 vCPUs (AMD EPYC)", "time_is_shared_with": ["PET-MAD", "PET-OMat", "MACE-MPA-0"]}], "the local density approximation": [{"method": "LDA", "program": "our DFT code", "notes": ["Its PAW files were made for PBE, and in tests two programs' LDA formation energies typically differed by 0.01 eV per atom, and by 0.02 in oxides."], "values": {"formation energy": -0.683}, "minus_measured": {"formation energy": -0.058}, "volume_above_measured_percent": -7.5, "magnetic_order": "none", "vCPU_hours": 0.047, "longest_run": "Our DFT code, LDA relaxation (4 atoms, 3,456 k-points, 4 steps): 14 s on 4 vCPUs (AMD EPYC)"}], "GGAs": [{"method": "AM05", "program": "VASP 6.6.1", "values": {"formation energy": -0.662}, "minus_measured": {"formation energy": -0.037}, "volume_above_measured_percent": -5.9, "magnetic_order": "none"}, {"method": "BLYP", "program": "our DFT code", "values": {"formation energy": -0.766}, "minus_measured": {"formation energy": -0.141}, "volume_above_measured_percent": 4.8, "magnetic_order": "none", "vCPU_hours": 0.11, "longest_run": "Our DFT code, BLYP relaxation (4 atoms, 2,916 k-points, 5 steps): 18 s on 4 vCPUs (AMD EPYC)"}, {"method": "PBE", "program": "VASP 6.6.1", "values": {"formation energy": -0.693}, "minus_measured": {"formation energy": -0.068}, "volume_above_measured_percent": -1.2, "magnetic_order": "none"}, {"method": "PBE", "program": "our DFT code", "values": {"formation energy": -0.701}, "minus_measured": {"formation energy": -0.076}, "volume_above_measured_percent": -1.4, "magnetic_order": "none", "vCPU_hours": 0.052, "longest_run": "Our DFT code, PBE relaxation (4 atoms, 3,456 k-points, 4 steps): 18 s on 4 vCPUs (AMD EPYC)"}, {"method": "PBEsol", "program": "our DFT code", "values": {"formation energy": -0.681}, "minus_measured": {"formation energy": -0.056}, "volume_above_measured_percent": -5.6, "magnetic_order": "none", "vCPU_hours": 0.048, "longest_run": "Our DFT code, PBEsol relaxation (4 atoms, 3,456 k-points, 4 steps): 13 s on 4 vCPUs (AMD EPYC)"}, {"method": "PBEsol", "program": "VASP 6.6.1", "values": {"formation energy": -0.671}, "minus_measured": {"formation energy": -0.046}, "volume_above_measured_percent": -5.4, "magnetic_order": "none"}, {"method": "revPBE", "program": "our DFT code", "values": {"formation energy": -0.705}, "minus_measured": {"formation energy": -0.08}, "volume_above_measured_percent": 0.0, "magnetic_order": "none", "vCPU_hours": 0.053, "longest_run": "Our DFT code, revPBE relaxation (4 atoms, 3,456 k-points, 4 steps): 16 s on 4 vCPUs (AMD EPYC)"}, {"method": "RPBE", "program": "our DFT code", "values": {"formation energy": -0.707}, "minus_measured": {"formation energy": -0.082}, "volume_above_measured_percent": 0.6, "magnetic_order": "none", "vCPU_hours": 0.051, "longest_run": "Our DFT code, RPBE relaxation (4 atoms, 3,456 k-points, 4 steps): 17 s on 4 vCPUs (AMD EPYC)"}], "GGAs with dispersion forces": [{"method": "BEEF-vdW", "program": "VASP 6.6.1", "values": {"formation energy": -0.741}, "minus_measured": {"formation energy": -0.116}, "volume_above_measured_percent": 0.5, "magnetic_order": "none"}, {"method": "optB86b-vdW", "program": "VASP 6.6.1", "values": {"formation energy": -0.7}, "minus_measured": {"formation energy": -0.075}, "volume_above_measured_percent": -3.1, "magnetic_order": "none"}, {"method": "optB88-vdW", "program": "VASP 6.6.1", "values": {"formation energy": -0.731}, "minus_measured": {"formation energy": -0.106}, "volume_above_measured_percent": -0.8, "magnetic_order": "none"}, {"method": "rev-vdW-DF2", "program": "VASP 6.6.1", "values": {"formation energy": -0.705}, "minus_measured": {"formation energy": -0.08}, "volume_above_measured_percent": -2.8, "magnetic_order": "none"}, {"method": "rVV10", "program": "VASP 6.6.1", "values": {"formation energy": -0.686}, "minus_measured": {"formation energy": -0.061}, "volume_above_measured_percent": 2.4, "magnetic_order": "none"}, {"method": "vdW-DF-cx", "program": "VASP 6.6.1", "values": {"formation energy": -0.686}, "minus_measured": {"formation energy": -0.061}, "volume_above_measured_percent": -4.6, "magnetic_order": "none"}, {"method": "vdW-DF2", "program": "VASP 6.6.1", "values": {"formation energy": -0.772}, "minus_measured": {"formation energy": -0.147}, "volume_above_measured_percent": 9.2, "magnetic_order": "none"}, {"method": "vdW-DF3-opt2", "program": "VASP 6.6.1", "values": {"formation energy": -0.704}, "minus_measured": {"formation energy": -0.079}, "volume_above_measured_percent": -3.2, "magnetic_order": "none"}, {"method": "BEEF-vdW, with its ensemble's spread", "program": "VASP 6.6.1", "relaxed_again_from": "r²SCAN", "uncertainty_of_the_calculation": {"formation energy": 0.09}, "values": {"formation energy": -0.741}, "minus_measured": {"formation energy": -0.116}}], "meta-GGAs": [{"method": "LAK", "program": "VASP 6.6.1", "values": {"formation energy": -0.76}, "minus_measured": {"formation energy": -0.135}, "volume_above_measured_percent": 2.4, "magnetic_order": "none"}, {"method": "MS2", "program": "VASP 6.6.1", "values": {"formation energy": -0.695}, "minus_measured": {"formation energy": -0.07}, "volume_above_measured_percent": -5.4, "magnetic_order": "none"}, {"method": "OFR2", "program": "VASP 6.6.1", "notes": ["In our tests this functional took one or more elements, which it isn't run on, to energies that seem too low by over 0.1 eV per atom. A compound could do the same."], "values": {"formation energy": -0.681}, "minus_measured": {"formation energy": -0.056}, "volume_above_measured_percent": -4.7, "magnetic_order": "none"}, {"method": "revTPSS", "program": "VASP 6.6.1", "notes": ["In our tests this functional took one or more elements, which it isn't run on, to energies that seem too low by over 0.1 eV per atom. A compound could do the same."], "values": {"formation energy": -0.661}, "minus_measured": {"formation energy": -0.036}, "volume_above_measured_percent": -5.0, "magnetic_order": "none"}, {"method": "r²SCAN", "program": "our DFT code", "values": {"formation energy": -0.734, "cohesive energy": 6.3}, "minus_measured": {"formation energy": -0.109, "cohesive energy": -0.21}, "volume_above_measured_percent": -3.1, "magnetic_order": "none", "vCPU_hours": 0.17, "longest_run": "Our DFT code, r²SCAN single point (8 atoms, 216 k-points, spin-polarised, light settings): 34 s on 4 vCPUs (Intel Xeon)"}, {"method": "r²SCAN", "program": "VASP 6.6.1", "values": {"formation energy": -0.73, "cohesive energy": 6.28}, "minus_measured": {"formation energy": -0.105, "cohesive energy": -0.23}, "volume_above_measured_percent": -2.9, "magnetic_order": "none"}, {"method": "r²SCAN+D4", "program": "our DFT code", "values": {"formation energy": -0.729}, "minus_measured": {"formation energy": -0.104}, "volume_above_measured_percent": -4.1, "magnetic_order": "none", "vCPU_hours": 0.071, "longest_run": "Our DFT code, r²SCAN+D4 relaxation (4 atoms, 3,456 k-points, 4 steps): 17 s on 4 vCPUs (AMD EPYC)"}, {"method": "r²SCAN+rVV10", "program": "our DFT code", "values": {"formation energy": -0.728, "cohesive energy": 6.68}, "minus_measured": {"formation energy": -0.103, "cohesive energy": 0.17}, "volume_above_measured_percent": -4.3, "magnetic_order": "none", "vCPU_hours": 0.14, "longest_run": "Our DFT code, r²SCAN+rVV10 relaxation (4 atoms, 3,456 k-points, 4 steps): 18 s on 16 vCPUs (Intel Xeon)"}, {"method": "r²SCAN-L", "program": "VASP 6.6.1", "notes": ["In our tests this functional took one or more elements, which it isn't run on, to energies that seem too low by over 0.1 eV per atom. A compound could do the same."], "values": {"formation energy": -0.708}, "minus_measured": {"formation energy": -0.083}, "volume_above_measured_percent": -0.9, "magnetic_order": "none"}, {"method": "SCAN", "program": "VASP 6.6.1", "values": {"formation energy": -0.729}, "minus_measured": {"formation energy": -0.104}, "volume_above_measured_percent": -4.5, "magnetic_order": "none"}, {"method": "r²SCAN+rVV10, corrected for spin–orbit coupling", "program": "our DFT code", "structure_from": "r²SCAN+rVV10", "spin_orbit_shift_from": {"formation energy": "r²SCAN+rVV10+SOC in our DFT code"}, "values": {"formation energy": -0.739}, "minus_measured": {"formation energy": -0.114}, "vCPU_hours": 0.08, "longest_run": "Our DFT code, r²SCAN+rVV10+SOC single point with density of states (4 atoms, 2,048 k-points): 18 s on 16 vCPUs (Intel Xeon)"}, {"method": "r²SCAN, corrected for spin–orbit coupling", "program": "our DFT code", "structure_from": "r²SCAN", "spin_orbit_shift_from": {"formation energy": "r²SCAN+SOC in our DFT code"}, "values": {"formation energy": -0.744}, "minus_measured": {"formation energy": -0.119}, "vCPU_hours": 0.04, "longest_run": "Our DFT code, r²SCAN+SOC single point with density of states (4 atoms, 2,048 k-points): 9 s on 16 vCPUs (AMD EPYC)"}], "hybrid functionals": [{"method": "B3LYP", "program": "our DFT code", "values": {"formation energy": -0.963}, "minus_measured": {"formation energy": -0.338}, "volume_above_measured_percent": 1.2, "magnetic_order": "none", "vCPU_hours": 3.9, "longest_run": "Our DFT code, B3LYP single point (4 atoms, 500 k-points, spin-polarised): 8.8 min on 16 vCPUs (Intel Xeon)"}, {"method": "HSE06", "program": "our DFT code", "values": {"formation energy": -0.908}, "minus_measured": {"formation energy": -0.283}, "volume_above_measured_percent": -4.3, "magnetic_order": "none", "vCPU_hours": 2.5, "longest_run": "Our DFT code, HSE06 relaxation (4 atoms, 500 k-points, 5 steps): 2.9 min on 16 vCPUs (Intel Xeon)"}, {"method": "HSE06", "program": "VASP 6.6.1", "values": {"formation energy": -0.865}, "minus_measured": {"formation energy": -0.24}, "volume_above_measured_percent": -4.8, "magnetic_order": "ferromagnetic, too faint to trust", "notes_on_the_results": {"notes": ["Its formation energy is from fcc Th (space group Fm-3m) and fcc Rh (space group Fm-3m, ferromagnetic in the lowest state that our search found in HSE06, unlike the real metal)."]}}, {"method": "HSE06+D3", "program": "our DFT code", "values": {"formation energy": -0.943}, "minus_measured": {"formation energy": -0.318}, "volume_above_measured_percent": -8.4, "magnetic_order": "none", "vCPU_hours": 2.2, "longest_run": "Our DFT code, HSE06+D3 relaxation (4 atoms, 500 k-points, 6 steps): 3.1 min on 16 vCPUs (Intel Xeon)"}, {"method": "HSEsol", "program": "our DFT code", "values": {"formation energy": -0.896}, "minus_measured": {"formation energy": -0.271}, "volume_above_measured_percent": -6.7, "magnetic_order": "none", "vCPU_hours": 2.5, "longest_run": "Our DFT code, HSEsol relaxation (4 atoms, 500 k-points, 6 steps): 2.9 min on 16 vCPUs (Intel Xeon)"}, {"method": "PBE0", "program": "our DFT code", "values": {"formation energy": -0.946}, "minus_measured": {"formation energy": -0.321}, "volume_above_measured_percent": -4.2, "magnetic_order": "none", "vCPU_hours": 3.1, "longest_run": "Our DFT code, PBE0 single point (4 atoms, 500 k-points, spin-polarised): 5.0 min on 16 vCPUs (Intel Xeon)"}, {"method": "r²SCAN0", "program": "our DFT code", "values": {"formation energy": -0.97}, "minus_measured": {"formation energy": -0.345}, "volume_above_measured_percent": -4.9, "magnetic_order": "none", "vCPU_hours": 3.5, "longest_run": "Our DFT code, r²SCAN0 relaxation (4 atoms, 500 k-points, 5 steps): 5.2 min on 16 vCPUs (Intel Xeon)"}, {"method": "r²SCANh", "program": "our DFT code", "values": {"formation energy": -0.832}, "minus_measured": {"formation energy": -0.207}, "volume_above_measured_percent": -3.8, "magnetic_order": "none", "vCPU_hours": 2.8, "longest_run": "Our DFT code, r²SCANh relaxation (4 atoms, 500 k-points, 4 steps): 4.5 min on 16 vCPUs (Intel Xeon)"}, {"method": "HSE06, corrected for spin–orbit coupling", "program": "our DFT code", "structure_from": "HSE06", "spin_orbit_shift_from": {"formation energy": "r²SCAN+SOC in our DFT code"}, "values": {"formation energy": -0.918}, "minus_measured": {"formation energy": -0.293}, "vCPU_hours": 0.04, "longest_run": "Our DFT code, r²SCAN+SOC single point with density of states (4 atoms, 2,048 k-points): 9 s on 16 vCPUs (Intel Xeon)"}], "the RPA": [{"method": "RPA", "program": "VASP 6.6.1", "structure_from": "r²SCAN", "uncertainty_of_the_calculation": {"formation energy": 0.16}, "notes": ["In our tests VASP's RPA missed the measured formation enthalpies of seven relaxed compounds of Th, U, Np and Pu by 0.20 eV per atom on average, mostly by binding them too weakly, and r²SCAN by 0.07.", "The RPA's orbitals, r²SCAN's and not PBEsol's, were chosen here partly because they matched measured energies and volumes slightly better, in tests that may have included this crystal."], "values": {"formation energy": -0.63}, "minus_measured": {"formation energy": -0.01}}]}, "without_a_value": [{"methods": ["revPBE+D3 in our DFT code"]}, {"methods": ["r²SCAN+D3 in our DFT code"]}, {"methods": ["r²SCAN in ABINIT"], "why": "Our set-up doesn't run it."}, {"methods": ["PBE+D3 in our DFT code"]}, {"methods": ["AFQMC on cohesion, on r²SCAN in our DFT code"], "why": "Our set-up doesn't run it: This set-up of AFQMC has no energy for a free atom of Th."}, {"methods": ["diffusion Monte Carlo on cohesion, on r²SCAN in our DFT code"], "why": "Our set-up doesn't run it: This tool has no energy for a free atom of Th."}]}